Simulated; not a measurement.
{"formula": "LaPO4", "space_group": "P2_1/c", "property": "formation and cohesive energy", "units": {"formation energy": "eV per atom"}, "notes": ["A measured enthalpy of formation is usually for about 298 K, and from the elements in their standard states. It includes zero-point motion and the heat that the compound and its elements take up from 0 K, which a calculated formation energy leaves out.", "The measured volume is a single paper's, mostly at room temperature, and other papers' can differ from it by 1 or 2%.", "The starting structure is a measured one from the Crystallography Open Database, with 24 atoms in the primitive cell.", "A method without structure_from relaxed the crystal itself. Its time sums all of its runs on this crystal, with any search of magnetic orders. A method with structure_from starts from that ground state, whose runs its time leaves out, and so does one with relaxed_again_from, which then relaxes the crystal by its own method. Runs on elements and free atoms, which many crystals share, are mostly left out too. Machines differ, so like runs' times can differ severalfold. K-points are counted before symmetry."], "measured": [{"quantity": "enthalpy of formation", "value": -3.445, "conditions": "at 298 K, by high-temperature drop solution calorimetry, taken here to be of the form with space group P2_1/c", "source": "Shelyug et al., Frontiers in Chemistry, 2018", "remark": "Measured enthalpies take phosphorus as white or red, and white lies well above the black form that is calculated."}], "calculated": {"learned potentials": [{"method": "MACE-MPA-0 (a learned potential that was trained on PBE), at its own relaxed structure and not DFT's", "program": "UPET 0.3.1; MACE 0.3.16; ASE 3.30", "values": {"formation energy": -2.985}, "minus_measured": {"formation energy": 0.46}, "vCPU_hours": 1.1, "longest_run": "The learned potentials MACE-MPA-0, PET-MAD, PET-OMat and PET-OMATPES, relaxation in each (76 atoms): 5.7 min on 4 vCPUs (AMD EPYC)", "time_is_shared_with": ["PET-MAD", "PET-OMATPES", "PET-OMat"]}, {"method": "PET-MAD (a learned potential that was trained on r²SCAN), at its own relaxed structure and not DFT's", "program": "UPET 0.3.1; MACE 0.3.16; ASE 3.30", "values": {"formation energy": -3.294}, "minus_measured": {"formation energy": 0.151}, "vCPU_hours": 1.1, "longest_run": "The learned potentials MACE-MPA-0, PET-MAD, PET-OMat and PET-OMATPES, relaxation in each (76 atoms): 5.7 min on 4 vCPUs (AMD EPYC)", "time_is_shared_with": ["PET-OMATPES", "PET-OMat", "MACE-MPA-0"]}, {"method": "PET-OMat (a learned potential that was trained on PBE), at its own relaxed structure and not DFT's", "program": "UPET 0.3.1; MACE 0.3.16; ASE 3.30", "values": {"formation energy": -3.042}, "minus_measured": {"formation energy": 0.403}, "vCPU_hours": 1.1, "longest_run": "The learned potentials MACE-MPA-0, PET-MAD, PET-OMat and PET-OMATPES, relaxation in each (76 atoms): 5.7 min on 4 vCPUs (AMD EPYC)", "time_is_shared_with": ["PET-MAD", "PET-OMATPES", "MACE-MPA-0"]}, {"method": "PET-OMATPES (a learned potential that was trained on r²SCAN), at its own relaxed structure and not DFT's", "program": "UPET 0.3.1; MACE 0.3.16; ASE 3.30", "values": {"formation energy": -3.303}, "minus_measured": {"formation energy": 0.142}, "vCPU_hours": 1.1, "longest_run": "The learned potentials MACE-MPA-0, PET-MAD, PET-OMat and PET-OMATPES, relaxation in each (76 atoms): 5.7 min on 4 vCPUs (AMD EPYC)", "time_is_shared_with": ["PET-MAD", "PET-OMat", "MACE-MPA-0"]}], "the local density approximation": [{"method": "LDA", "program": "our DFT code", "notes": ["Its PAW files were made for PBE, and in tests two programs' LDA formation energies typically differed by 0.01 eV per atom, and by 0.02 in oxides."], "values": {"formation energy": -3.386}, "minus_measured": {"formation energy": 0.059}, "volume_above_measured_percent": -3.8, "vCPU_hours": 0.23, "longest_run": "Our DFT code, LDA relaxation (24 atoms, 36 k-points, 8 steps): 21 s on 16 vCPUs (Intel Xeon)"}], "GGAs": [{"method": "BLYP", "program": "our DFT code", "values": {"formation energy": -3.066}, "minus_measured": {"formation energy": 0.379}, "volume_above_measured_percent": 7.0, "vCPU_hours": 0.23, "longest_run": "Our DFT code, BLYP relaxation (24 atoms, 36 k-points, 11 steps): 26 s on 16 vCPUs (Intel Xeon)"}, {"method": "PBE", "program": "VASP 6.6.1", "values": {"formation energy": -3.023}, "minus_measured": {"formation energy": 0.422}, "volume_above_measured_percent": 3.4}, {"method": "PBE", "program": "our DFT code", "values": {"formation energy": -3.014}, "minus_measured": {"formation energy": 0.431}, "volume_above_measured_percent": 3.5, "vCPU_hours": 0.31, "longest_run": "Our DFT code, PBE single point with band energies (24 atoms, 36 k-points, bands at 90 k-points): 34 s on 16 vCPUs (Intel Xeon)"}, {"method": "PBEsol", "program": "our DFT code", "values": {"formation energy": -3.109}, "minus_measured": {"formation energy": 0.336}, "volume_above_measured_percent": -0.6, "vCPU_hours": 0.31, "longest_run": "Our DFT code, PBEsol relaxation (24 atoms, 36 k-points, 8 steps): 42 s on 16 vCPUs (Intel Xeon)"}, {"method": "PBEsol", "program": "VASP 6.6.1", "values": {"formation energy": -3.119}, "minus_measured": {"formation energy": 0.326}, "volume_above_measured_percent": -0.7}, {"method": "revPBE", "program": "our DFT code", "values": {"formation energy": -2.854}, "minus_measured": {"formation energy": 0.591}, "volume_above_measured_percent": 6.3, "vCPU_hours": 0.24, "longest_run": "Our DFT code, revPBE relaxation (24 atoms, 36 k-points, 9 steps): 25 s on 16 vCPUs (Intel Xeon)"}, {"method": "RPBE", "program": "our DFT code", "values": {"formation energy": -2.843}, "minus_measured": {"formation energy": 0.602}, "volume_above_measured_percent": 7.4, "vCPU_hours": 0.31, "longest_run": "Our DFT code, RPBE relaxation (24 atoms, 36 k-points, 9 steps): 47 s on 16 vCPUs (Intel Xeon)"}], "GGAs with dispersion forces": [{"method": "BEEF-vdW", "program": "VASP 6.6.1", "values": {"formation energy": -3.05}, "minus_measured": {"formation energy": 0.395}, "volume_above_measured_percent": 4.2}, {"method": "optB86b-vdW", "program": "VASP 6.6.1", "values": {"formation energy": -3.187}, "minus_measured": {"formation energy": 0.258}, "volume_above_measured_percent": 0.5}, {"method": "optB88-vdW", "program": "VASP 6.6.1", "values": {"formation energy": -3.243}, "minus_measured": {"formation energy": 0.202}, "volume_above_measured_percent": 1.4}, {"method": "PBE+D3", "program": "our DFT code", "values": {"formation energy": -3.088}, "minus_measured": {"formation energy": 0.357}, "volume_above_measured_percent": 0.9, "vCPU_hours": 0.32, "longest_run": "Our DFT code, PBE+D3 single point (24 atoms, 126 k-points): 47 s on 4 vCPUs (Intel Xeon)"}, {"method": "rev-vdW-DF2", "program": "VASP 6.6.1", "values": {"formation energy": -3.172}, "minus_measured": {"formation energy": 0.273}, "volume_above_measured_percent": 0.7}, {"method": "revPBE+D3", "program": "our DFT code", "values": {"formation energy": -2.996}, "minus_measured": {"formation energy": 0.449}, "volume_above_measured_percent": 1.0, "vCPU_hours": 0.33, "longest_run": "Our DFT code, revPBE+D3 single point with band energies (24 atoms, 36 k-points, bands at 90 k-points): 32 s on 16 vCPUs (Intel Xeon)"}, {"method": "rVV10", "program": "VASP 6.6.1", "values": {"formation energy": -3.167}, "minus_measured": {"formation energy": 0.278}, "volume_above_measured_percent": 3.0}, {"method": "vdW-DF-cx", "program": "VASP 6.6.1", "values": {"formation energy": -3.138}, "minus_measured": {"formation energy": 0.307}, "volume_above_measured_percent": -0.4}, {"method": "vdW-DF2", "program": "VASP 6.6.1", "values": {"formation energy": -3.21}, "minus_measured": {"formation energy": 0.235}, "volume_above_measured_percent": 7.3}, {"method": "vdW-DF3-opt2", "program": "VASP 6.6.1", "values": {"formation energy": -3.208}, "minus_measured": {"formation energy": 0.237}, "volume_above_measured_percent": 0.2}, {"method": "BEEF-vdW, with its ensemble's spread", "program": "VASP 6.6.1", "relaxed_again_from": "r²SCAN", "uncertainty_of_the_calculation": {"formation energy": 0.21}, "values": {"formation energy": -3.05}, "minus_measured": {"formation energy": 0.395}}], "meta-GGAs": [{"method": "LAK", "program": "VASP 6.6.1", "values": {"formation energy": -3.331}, "minus_measured": {"formation energy": 0.114}, "volume_above_measured_percent": 2.9, "notes_on_the_results": {"notes": ["Its formation energy is from double hcp La (space group P6_3/mmc, antiferromagnetic in LAK, unlike the real metal), black P (space group Cmce; measured enthalpies start from red P or else from white P, which lies higher) and O₂ molecules."]}}, {"method": "MS2", "program": "VASP 6.6.1", "values": {"formation energy": -3.132}, "minus_measured": {"formation energy": 0.313}, "volume_above_measured_percent": 0.1}, {"method": "revTPSS", "program": "VASP 6.6.1", "notes": ["In our tests this functional took one or more elements, which it isn't run on, to energies that seem too low by over 0.1 eV per atom. A compound could do the same."], "values": {"formation energy": -3.063}, "minus_measured": {"formation energy": 0.382}, "volume_above_measured_percent": 1.0}, {"method": "r²SCAN", "program": "our DFT code", "values": {"formation energy": -3.298}, "minus_measured": {"formation energy": 0.147}, "volume_above_measured_percent": 0.9, "vCPU_hours": 0.32, "longest_run": "Our DFT code, r²SCAN relaxation (24 atoms, 36 k-points, 6 steps): 25 s on 16 vCPUs (Intel Xeon)", "notes_on_the_results": {"notes": ["Its formation energy is from double hcp La (space group P6_3/mmc), black P (space group Cmce; measured enthalpies usually start from red P or else from white P, which lies higher) and O₂ molecules."]}}, {"method": "r²SCAN", "program": "VASP 6.6.1", "values": {"formation energy": -3.306}, "minus_measured": {"formation energy": 0.139}, "volume_above_measured_percent": 0.7}, {"method": "r²SCAN", "program": "ABINIT 10.8.3", "notes": ["With this program's PAW files, the formation energies of some oxides, nitrides and fluorides lay 0.04 to 0.07 eV per atom from another program's in tests."], "values": {"formation energy": -3.261}, "minus_measured": {"formation energy": 0.184}, "volume_above_measured_percent": 1.4}, {"method": "r²SCAN+D3", "program": "our DFT code", "values": {"formation energy": -3.337}, "minus_measured": {"formation energy": 0.108}, "volume_above_measured_percent": -0.2, "vCPU_hours": 0.38, "longest_run": "Our DFT code, r²SCAN+D3 relaxation (24 atoms, 36 k-points, 8 steps): 24 s on 16 vCPUs (Intel Xeon)"}, {"method": "r²SCAN+D4", "program": "our DFT code", "values": {"formation energy": -3.349}, "minus_measured": {"formation energy": 0.096}, "volume_above_measured_percent": -0.1, "vCPU_hours": 0.36, "longest_run": "Our DFT code, r²SCAN+D4 relaxation (24 atoms, 36 k-points, 7 steps): 25 s on 16 vCPUs (Intel Xeon)"}, {"method": "r²SCAN+rVV10", "program": "our DFT code", "values": {"formation energy": -3.352}, "minus_measured": {"formation energy": 0.093}, "volume_above_measured_percent": -0.3, "vCPU_hours": 0.45, "longest_run": "Our DFT code, r²SCAN+rVV10 relaxation (24 atoms, 36 k-points, 7 steps): 33 s on 16 vCPUs (Intel Xeon)"}, {"method": "SCAN", "program": "VASP 6.6.1", "values": {"formation energy": -3.342}, "minus_measured": {"formation energy": 0.103}, "volume_above_measured_percent": 0.2}], "hybrid functionals": [{"method": "B3LYP", "program": "our DFT code", "values": {"formation energy": -3.271}, "minus_measured": {"formation energy": 0.174}, "volume_above_measured_percent": 4.0, "vCPU_hours": 1.9, "longest_run": "Our DFT code, B3LYP relaxation (24 atoms, 12 k-points, 8 steps): 3.9 min on 16 vCPUs (Intel Xeon)"}, {"method": "HSE06", "program": "our DFT code", "values": {"formation energy": -3.186}, "minus_measured": {"formation energy": 0.259}, "volume_above_measured_percent": 1.0, "vCPU_hours": 3.1, "longest_run": "Our DFT code, HSE06 relaxation (24 atoms, 12 k-points, 6 steps): 8.9 min on 16 vCPUs (Intel Xeon)", "notes_on_the_results": {"notes": ["Its formation energy is from double hcp La (space group P6_3/mmc), black P (space group Cmce; measured enthalpies usually start from red P or else from white P, which lies higher) and O₂ molecules."]}}, {"method": "HSE06", "program": "VASP 6.6.1", "values": {"formation energy": -3.195}, "minus_measured": {"formation energy": 0.25}, "volume_above_measured_percent": 0.9}, {"method": "HSE06+D3", "program": "our DFT code", "values": {"formation energy": -3.259}, "minus_measured": {"formation energy": 0.186}, "volume_above_measured_percent": -1.9, "vCPU_hours": 1.7, "longest_run": "Our DFT code, HSE06+D3 relaxation (24 atoms, 12 k-points, 8 steps): 3.4 min on 16 vCPUs (Intel Xeon)"}, {"method": "HSEsol", "program": "our DFT code", "values": {"formation energy": -3.274}, "minus_measured": {"formation energy": 0.171}, "volume_above_measured_percent": -1.8, "vCPU_hours": 4.0, "longest_run": "Our DFT code, HSEsol relaxation (24 atoms, 12 k-points, 7 steps): 12 min on 16 vCPUs (Intel Xeon)"}, {"method": "PBE0", "program": "our DFT code", "values": {"formation energy": -3.206}, "minus_measured": {"formation energy": 0.239}, "volume_above_measured_percent": 0.9, "vCPU_hours": 4.4, "longest_run": "Our DFT code, PBE0 relaxation (24 atoms, 12 k-points, 6 steps): 11 min on 16 vCPUs (Intel Xeon)"}, {"method": "r²SCAN0", "program": "our DFT code", "values": {"formation energy": -3.397}, "minus_measured": {"formation energy": 0.048}, "volume_above_measured_percent": -0.3, "vCPU_hours": 1.6, "longest_run": "Our DFT code, r²SCAN0 relaxation (24 atoms, 12 k-points, 6 steps): 3.0 min on 16 vCPUs (Intel Xeon)"}, {"method": "r²SCANh", "program": "our DFT code", "values": {"formation energy": -3.34}, "minus_measured": {"formation energy": 0.105}, "volume_above_measured_percent": 0.4, "vCPU_hours": 2.1, "longest_run": "Our DFT code, r²SCANh relaxation (24 atoms, 12 k-points, 5 steps): 5.4 min on 16 vCPUs (Intel Xeon)"}], "the RPA": [{"method": "RPA", "program": "VASP 6.6.1", "structure_from": "r²SCAN", "uncertainty_of_the_calculation": {"formation energy": 0.03}, "notes": ["The RPA's orbitals, r²SCAN's and not PBEsol's, were chosen here partly because they matched measured energies and volumes slightly better, in tests that may have included this crystal."], "values": {"formation energy": -3.26}, "minus_measured": {"formation energy": 0.19}}]}, "without_a_value": [{"methods": ["AM05 in VASP"], "why": "It ran, and gave no value of this that we count. Its report says: Elemental O couldn't be calculated in AM05, so there is no formation energy."}, {"methods": ["r²SCAN-L in VASP"], "why": "Our set-up doesn't run it."}, {"methods": ["OFR2 in VASP"], "why": "Our set-up doesn't run it."}]}